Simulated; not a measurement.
{"formula": "Fe", "space_group": "Im-3m", "property": "magnetic order and moments", "units": {"net spin moment": "μB per formula unit", "spin moment of Fe": "μB"}, "notes": ["A real order can be non-collinear, or repeat over a longer distance than any of the few arrangements that are calculated.", "A measured moment includes the orbital part, which a calculation without spin–orbit coupling leaves out.", "An ordered moment that is measured by neutrons includes the orbital part, and in an antiferromagnet is lowered by zero-point fluctuations of the spins, while a calculated one is the spin within a sphere.", "An atom's calculated moment is the spin within a sphere whose radius is about 0.4 of its shortest bond. That isn't what is measured: in an ionic crystal it leaves out part of the ion's spin, a tenth in one test. So no difference from a measured moment is worked out.", "The measured volume is a single paper's, mostly at room temperature, and other papers' can differ from it by 1 or 2%.", "A ground state's magnetic order is among collinear orders.", "A ground state's net spin moment is of the spins alone.", "A ground state's spin moment of Fe is of the spin within an atomic sphere.", "A hybrid's magnetic order is among a few collinear orders from r²SCAN's search.", "The starting structure is a measured one from the Crystallography Open Database, with 1 atom in the primitive cell.", "Each ground state has the lowest of a few collinear magnetic orders, which needn't be the real crystal's.", "A method without structure_from relaxed the crystal itself. Its time sums all of its runs on this crystal, with any search of magnetic orders. A method with structure_from starts from that ground state, whose runs its time leaves out, and so does one with relaxed_again_from, which then relaxes the crystal by its own method. Runs on elements and free atoms, which many crystals share, are mostly left out too. Machines differ, so like runs' times can differ severalfold. K-points are counted before symmetry."], "measured": [{"quantity": "magnetic order", "value": "ferromagnetic", "source": "quoted by Kang et al., arXiv:2404.03545, 2024"}, {"quantity": "net moment", "value": 2.22, "conditions": "at 4.2 K, by vibrating-sample magnetometry, on a polycrystal", "source": "Behrendt and Hegland, NASA Technical Memorandum X-2542, 1972"}, {"quantity": "ordered moment of Fe", "value": 2.2, "conditions": "by neutron scattering", "source": "quoted by Acharya, arXiv:1903.08221, 2019"}], "calculated": {"the local density approximation": [{"method": "LDA", "program": "our DFT code", "values": {"magnetic order": "ferromagnetic", "net spin moment": 2.02, "spin moment of Fe": 2.02}, "minus_measured": {"net spin moment": -0.2}, "volume_above_measured_percent": -11.4, "vCPU_hours": 3.1, "longest_run": "Our DFT code, LDA relaxation (2 atoms, 4,536 k-points, spin-polarised, 15 steps): 3.5 min on 4 vCPUs (Intel Xeon)"}], "GGAs": [{"method": "AM05", "program": "VASP 6.6.1", "values": {"magnetic order": "ferromagnetic", "net spin moment": 2.14, "spin moment of Fe": 2.15}, "minus_measured": {"net spin moment": -0.08}, "volume_above_measured_percent": -8.1}, {"method": "BLYP", "program": "our DFT code", "values": {"magnetic order": "ferromagnetic", "net spin moment": 2.22, "spin moment of Fe": 2.26}, "minus_measured": {"net spin moment": 0.0}, "volume_above_measured_percent": 0.9, "vCPU_hours": 0.53, "longest_run": "Our DFT code, BLYP relaxation (4 atoms, 810 k-points, spin-polarised, 8 steps): 86 s on 4 vCPUs (Intel Xeon)"}, {"method": "PBE", "program": "our DFT code", "values": {"magnetic order": "ferromagnetic", "net spin moment": 2.17, "spin moment of Fe": 2.22}, "minus_measured": {"net spin moment": -0.05}, "volume_above_measured_percent": -3.4, "vCPU_hours": 0.47, "longest_run": "Our DFT code, PBE relaxation (2 atoms, 4,000 k-points, spin-polarised, 14 steps): 56 s on 4 vCPUs (AMD EPYC)"}, {"method": "PBEsol", "program": "our DFT code", "values": {"magnetic order": "ferromagnetic", "net spin moment": 2.1, "spin moment of Fe": 2.12}, "minus_measured": {"net spin moment": -0.12}, "volume_above_measured_percent": -7.9, "vCPU_hours": 0.67, "longest_run": "Our DFT code, PBEsol relaxation (4 atoms, 1,024 k-points, spin-polarised, 18 steps): 2.6 min on 4 vCPUs (Intel Xeon)"}, {"method": "revPBE", "program": "our DFT code", "values": {"magnetic order": "ferromagnetic", "net spin moment": 2.21, "spin moment of Fe": 2.27}, "minus_measured": {"net spin moment": -0.01}, "volume_above_measured_percent": -1.3, "vCPU_hours": 0.45, "longest_run": "Our DFT code, revPBE relaxation (2 atoms, 4,000 k-points, spin-polarised, 12 steps): 61 s on 4 vCPUs (AMD EPYC)"}, {"method": "RPBE", "program": "our DFT code", "values": {"magnetic order": "ferromagnetic", "net spin moment": 2.23, "spin moment of Fe": 2.29}, "minus_measured": {"net spin moment": 0.01}, "volume_above_measured_percent": -0.4, "vCPU_hours": 0.49, "longest_run": "Our DFT code, RPBE relaxation (4 atoms, 810 k-points, spin-polarised, 8 steps): 79 s on 4 vCPUs (Intel Xeon)"}], "GGAs with dispersion forces": [{"method": "BEEF-vdW", "program": "VASP 6.6.1", "values": {"magnetic order": "ferromagnetic", "net spin moment": 2.32, "spin moment of Fe": 2.39}, "minus_measured": {"net spin moment": 0.1}, "volume_above_measured_percent": -0.8}, {"method": "optB86b-vdW", "program": "VASP 6.6.1", "values": {"magnetic order": "ferromagnetic", "net spin moment": 2.16, "spin moment of Fe": 2.19}, "minus_measured": {"net spin moment": -0.06}, "volume_above_measured_percent": -5.9}, {"method": "optB88-vdW", "program": "VASP 6.6.1", "values": {"magnetic order": "ferromagnetic", "net spin moment": 2.16, "spin moment of Fe": 2.2}, "minus_measured": {"net spin moment": -0.06}, "volume_above_measured_percent": -4.3}, {"method": "PBE+D3", "program": "our DFT code", "values": {"magnetic order": "ferromagnetic", "net spin moment": 2.13, "spin moment of Fe": 2.17}, "minus_measured": {"net spin moment": -0.09}, "volume_above_measured_percent": -6.0, "vCPU_hours": 0.53, "longest_run": "Our DFT code, PBE+D3 relaxation (4 atoms, 4,840 k-points, spin-polarised, 7 steps): 65 s on 16 vCPUs (Intel Xeon)"}, {"method": "rev-vdW-DF2", "program": "VASP 6.6.1", "values": {"magnetic order": "ferromagnetic", "net spin moment": 2.15, "spin moment of Fe": 2.19}, "minus_measured": {"net spin moment": -0.07}, "volume_above_measured_percent": -5.7}, {"method": "revPBE+D3", "program": "our DFT code", "values": {"magnetic order": "ferromagnetic", "net spin moment": 2.14, "spin moment of Fe": 2.19}, "minus_measured": {"net spin moment": -0.08}, "volume_above_measured_percent": -6.3, "vCPU_hours": 0.92, "longest_run": "Our DFT code, revPBE+D3 relaxation (4 atoms, 4,840 k-points, spin-polarised, 7 steps): 98 s on 16 vCPUs (AMD EPYC)"}, {"method": "rVV10", "program": "VASP 6.6.1", "values": {"magnetic order": "ferromagnetic", "net spin moment": 2.12, "spin moment of Fe": 2.18}, "minus_measured": {"net spin moment": -0.1}, "volume_above_measured_percent": -2.6}, {"method": "vdW-DF-cx", "program": "VASP 6.6.1", "values": {"magnetic order": "ferromagnetic", "net spin moment": 2.15, "spin moment of Fe": 2.18}, "minus_measured": {"net spin moment": -0.07}, "volume_above_measured_percent": -7.1}, {"method": "vdW-DF2", "program": "VASP 6.6.1", "values": {"magnetic order": "ferromagnetic", "net spin moment": 2.18, "spin moment of Fe": 2.25}, "minus_measured": {"net spin moment": -0.04}, "volume_above_measured_percent": 3.0}, {"method": "vdW-DF3-opt2", "program": "VASP 6.6.1", "values": {"magnetic order": "ferromagnetic", "net spin moment": 2.15, "spin moment of Fe": 2.18}, "minus_measured": {"net spin moment": -0.07}, "volume_above_measured_percent": -6.0}], "meta-GGAs": [{"method": "LAK", "program": "VASP 6.6.1", "values": {"magnetic order": "ferromagnetic", "net spin moment": 2.76, "spin moment of Fe": 3.02}, "minus_measured": {"net spin moment": 0.54}, "volume_above_measured_percent": 7.6}, {"method": "MS2", "program": "VASP 6.6.1", "notes": ["In our tests on magnetic metals, MS2's runs in VASP on one structure settled in states up to 0.17 eV per atom apart."], "values": {"magnetic order": "ferromagnetic", "net spin moment": 2.0, "spin moment of Fe": 2.04}, "minus_measured": {"net spin moment": -0.22}, "volume_above_measured_percent": -7.7}, {"method": "OFR2", "program": "VASP 6.6.1", "values": {"magnetic order": "ferromagnetic", "net spin moment": 2.14, "spin moment of Fe": 2.22}, "minus_measured": {"net spin moment": -0.08}, "volume_above_measured_percent": -7.0}, {"method": "revTPSS", "program": "VASP 6.6.1", "values": {"magnetic order": "ferromagnetic", "net spin moment": 2.14, "spin moment of Fe": 2.18}, "minus_measured": {"net spin moment": -0.08}, "volume_above_measured_percent": -7.6}, {"method": "r²SCAN", "program": "our DFT code", "notes": ["In our tests r²SCAN made most magnetic metals' net moments too large, a few by over half. A weak moment can be several times too large, and even a large one may not be real."], "values": {"magnetic order": "ferromagnetic", "net spin moment": 2.65, "spin moment of Fe": 2.81}, "minus_measured": {"net spin moment": 0.43}, "volume_above_measured_percent": 0.1, "vCPU_hours": 1.5, "longest_run": "Our DFT code, r²SCAN relaxation (2 atoms, 8,664 k-points, spin-polarised, 7 steps): 1.8 min on 16 vCPUs (Intel Xeon)"}, {"method": "r²SCAN", "program": "VASP 6.6.1", "notes": ["In our tests r²SCAN made most magnetic metals' net moments too large, a few by over half. A weak moment can be several times too large, and even a large one may not be real."], "values": {"magnetic order": "ferromagnetic", "net spin moment": 2.63, "spin moment of Fe": 2.79}, "minus_measured": {"net spin moment": 0.41}, "volume_above_measured_percent": -0.4}, {"method": "r²SCAN+D3", "program": "our DFT code", "notes": ["In our tests, without D3, r²SCAN made most magnetic metals' net moments too large, a few by over half. A weak moment can be several times too large, and even a large one may not be real."], "values": {"magnetic order": "ferromagnetic", "net spin moment": 2.64, "spin moment of Fe": 2.79}, "minus_measured": {"net spin moment": 0.42}, "volume_above_measured_percent": -1.0, "vCPU_hours": 1.3, "longest_run": "Our DFT code, r²SCAN+D3 relaxation (4 atoms, 810 k-points, spin-polarised, 10 steps): 1.8 min on 16 vCPUs (AMD EPYC)"}, {"method": "r²SCAN+D4", "program": "our DFT code", "notes": ["In our tests, without D4, r²SCAN made most magnetic metals' net moments too large, a few by over half. A weak moment can be several times too large, and even a large one may not be real."], "values": {"magnetic order": "ferromagnetic", "net spin moment": 2.65, "spin moment of Fe": 2.8}, "minus_measured": {"net spin moment": 0.43}, "volume_above_measured_percent": -0.6, "vCPU_hours": 1.2, "longest_run": "Our DFT code, r²SCAN+D4 relaxation (4 atoms, 4,840 k-points, spin-polarised, 8 steps): 79 s on 16 vCPUs (AMD EPYC)"}, {"method": "r²SCAN+rVV10", "program": "our DFT code", "notes": ["In our tests, without rVV10, r²SCAN made most magnetic metals' net moments too large, a few by over half. A weak moment can be several times too large, and even a large one may not be real."], "values": {"magnetic order": "ferromagnetic", "net spin moment": 2.64, "spin moment of Fe": 2.8}, "minus_measured": {"net spin moment": 0.42}, "volume_above_measured_percent": -0.9, "vCPU_hours": 1.6, "longest_run": "Our DFT code, r²SCAN+rVV10 relaxation (4 atoms, 810 k-points, spin-polarised, 10 steps): 2.7 min on 16 vCPUs (AMD EPYC)"}], "hybrid functionals": [{"method": "B3LYP", "program": "our DFT code", "notes": ["In a magnetic alloy or element, B3LYP has several states of the d orbitals, and one of lower symmetry may lie below this one. In our tests in HSE06 one did in four of eight such metals, by 0.04 to 0.21 eV per atom. Opposed spins can themselves lower the symmetry and reach such a state, so the difference between the two orders may be off by as much."], "values": {"magnetic order": "ferromagnetic", "net spin moment": 2.76, "spin moment of Fe": 2.96}, "minus_measured": {"net spin moment": 0.54}, "volume_above_measured_percent": 6.1, "vCPU_hours": 19, "longest_run": "Our DFT code, B3LYP relaxation (2 atoms, 2,048 k-points, spin-polarised, 7 steps): 19 min on 16 vCPUs (AMD EPYC)"}, {"method": "HSE06", "program": "our DFT code", "notes": ["In a magnetic alloy or element, HSE06 has several states of the d orbitals, and one of lower symmetry may lie below this one. In our tests in HSE06 one did in four of eight such metals, by 0.04 to 0.21 eV per atom. Opposed spins can themselves lower the symmetry and reach such a state, so the difference between the two orders may be off by as much."], "values": {"magnetic order": "ferromagnetic", "net spin moment": 2.87, "spin moment of Fe": 3.1}, "minus_measured": {"net spin moment": 0.65}, "volume_above_measured_percent": 4.9, "vCPU_hours": 12, "longest_run": "Our DFT code, HSE06 relaxation (2 atoms, 2,048 k-points, spin-polarised, 6 steps): 15 min on 16 vCPUs (AMD EPYC)"}, {"method": "HSE06+D3", "program": "our DFT code", "notes": ["In a magnetic alloy or element, HSE06+D3 has several states of the d orbitals, and one of lower symmetry may lie below this one. In our tests in HSE06 one did in four of eight such metals, by 0.04 to 0.21 eV per atom. Opposed spins can themselves lower the symmetry and reach such a state, so the difference between the two orders may be off by as much."], "values": {"magnetic order": "ferromagnetic", "net spin moment": 2.85, "spin moment of Fe": 3.07}, "minus_measured": {"net spin moment": 0.63}, "volume_above_measured_percent": 1.4, "vCPU_hours": 11, "longest_run": "Our DFT code, HSE06+D3 relaxation (2 atoms, 2,048 k-points, spin-polarised, 6 steps): 15 min on 16 vCPUs (AMD EPYC)"}, {"method": "HSEsol", "program": "our DFT code", "notes": ["In a magnetic alloy or element, HSEsol has several states of the d orbitals, and one of lower symmetry may lie below this one. In our tests in HSE06 one did in four of eight such metals, by 0.04 to 0.21 eV per atom. Opposed spins can themselves lower the symmetry and reach such a state, so the difference between the two orders may be off by as much."], "values": {"magnetic order": "ferromagnetic", "net spin moment": 2.85, "spin moment of Fe": 3.05}, "minus_measured": {"net spin moment": 0.63}, "volume_above_measured_percent": 1.2, "vCPU_hours": 12, "longest_run": "Our DFT code, HSEsol relaxation (2 atoms, 2,048 k-points, spin-polarised, 6 steps): 16 min on 16 vCPUs (AMD EPYC)"}, {"method": "PBE0", "program": "our DFT code", "notes": ["In a magnetic alloy or element, PBE0 has several states of the d orbitals, and one of lower symmetry may lie below this one. In our tests in HSE06 one did in four of eight such metals, by 0.04 to 0.21 eV per atom. Opposed spins can themselves lower the symmetry and reach such a state, so the difference between the two orders may be off by as much."], "values": {"magnetic order": "ferromagnetic", "net spin moment": 2.87, "spin moment of Fe": 3.1}, "minus_measured": {"net spin moment": 0.65}, "volume_above_measured_percent": 4.7, "vCPU_hours": 17, "longest_run": "Our DFT code, PBE0 relaxation (2 atoms, 2,048 k-points, spin-polarised, 6 steps): 20 min on 16 vCPUs (AMD EPYC)"}, {"method": "r²SCAN0", "program": "our DFT code", "notes": ["In a magnetic alloy or element, r²SCAN0 has several states of the d orbitals, and one of lower symmetry may lie below this one. In our tests in HSE06 one did in four of eight such metals, by 0.04 to 0.21 eV per atom. Opposed spins can themselves lower the symmetry and reach such a state, so the difference between the two orders may be off by as much."], "values": {"magnetic order": "ferromagnetic", "net spin moment": 2.88, "spin moment of Fe": 3.17}, "minus_measured": {"net spin moment": 0.66}, "volume_above_measured_percent": 4.2, "vCPU_hours": 23, "longest_run": "Our DFT code, r²SCAN0 relaxation (2 atoms, 2,048 k-points, spin-polarised, 11 steps): 46 min on 16 vCPUs (Intel Xeon)"}, {"method": "r²SCANh", "program": "our DFT code", "notes": ["In a magnetic alloy or element, r²SCANh has several states of the d orbitals, and one of lower symmetry may lie below this one. In our tests in HSE06 one did in four of eight such metals, by 0.04 to 0.21 eV per atom. Opposed spins can themselves lower the symmetry and reach such a state, so the difference between the two orders may be off by as much."], "values": {"magnetic order": "ferromagnetic", "net spin moment": 2.82, "spin moment of Fe": 3.02}, "minus_measured": {"net spin moment": 0.6}, "volume_above_measured_percent": 2.6, "vCPU_hours": 14, "longest_run": "Our DFT code, r²SCANh relaxation (2 atoms, 2,048 k-points, spin-polarised, 8 steps): 22 min on 16 vCPUs (AMD EPYC)"}]}, "without_a_value": [{"methods": ["PBE+U in our DFT code"], "why": "Our set-up doesn't run it: PBE+U's Hubbard U and elements' energies were fitted to oxides, and don't hold in an alloy."}, {"methods": ["SCAN in VASP"], "why": "Our set-up doesn't run it."}]}